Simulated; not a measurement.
{"formula": "ScF3", "space_group": "Pm-3m", "property": "cell", "units": {"volume": "Å³ per atom", "a": "Å"}, "notes": ["The measured volume is a single paper's, mostly at room temperature, and other papers' can differ from it by 1 or 2%.", "A calculated cell leaves out zero-point and thermal expansion, unless its method names them.", "The starting structure is a measured one from the Crystallography Open Database, with 4 atoms in the primitive cell.", "A method without structure_from relaxed the crystal itself. Its time sums all of its runs on this crystal, with any search of magnetic orders. A method with structure_from starts from that ground state, whose runs its time leaves out, and so does one with relaxed_again_from, which then relaxes the crystal by its own method. Runs on elements and free atoms, which many crystals share, are mostly left out too. Machines differ, so like runs' times can differ severalfold. K-points are counted before symmetry."], "measured": [{"quantity": "volume", "value": 16.14, "conditions": "at 300 K", "source": "Hu et al., Journal of the American Chemical Society, 2014; COD 4127282"}, {"quantity": "a", "value": 4.012, "conditions": "at 300 K", "source": "Hu et al., Journal of the American Chemical Society, 2014; COD 4127282"}], "calculated": {"the local density approximation": [{"method": "LDA", "program": "our DFT code", "values": {"volume": 15.68, "a": 3.973}, "minus_measured": {"volume": -0.46, "a": -0.039}, "volume_above_measured_percent": -2.9, "vCPU_hours": 0.0067, "longest_run": "Our DFT code, LDA relaxation (4 atoms, 128 k-points, 4 steps): 2 s on 4 vCPUs (Intel Xeon)"}], "GGAs": [{"method": "AM05", "program": "VASP 6.6.1", "values": {"volume": 16.38, "a": 4.031}, "minus_measured": {"volume": 0.24, "a": 0.019}, "volume_above_measured_percent": 1.4}, {"method": "BLYP", "program": "our DFT code", "values": {"volume": 17.07, "a": 4.088}, "minus_measured": {"volume": 0.93, "a": 0.076}, "volume_above_measured_percent": 5.8, "vCPU_hours": 0.0078, "longest_run": "Our DFT code, BLYP relaxation (4 atoms, 128 k-points, 5 steps): 3 s on 4 vCPUs (Intel Xeon)"}, {"method": "PBE", "program": "our DFT code", "values": {"volume": 16.77, "a": 4.063}, "minus_measured": {"volume": 0.63, "a": 0.051}, "volume_above_measured_percent": 3.9, "vCPU_hours": 0.0078, "longest_run": "Our DFT code, PBE relaxation (4 atoms, 128 k-points, 5 steps): 3 s on 4 vCPUs (Intel Xeon)"}, {"method": "PBEsol", "program": "our DFT code", "values": {"volume": 16.25, "a": 4.021}, "minus_measured": {"volume": 0.11, "a": 0.009}, "volume_above_measured_percent": 0.6, "vCPU_hours": 0.0078, "longest_run": "Our DFT code, PBEsol single point (4 atoms, 128 k-points, spin-polarised): 2 s on 4 vCPUs (Intel Xeon)"}, {"method": "revPBE", "program": "our DFT code", "values": {"volume": 17.19, "a": 4.097}, "minus_measured": {"volume": 1.05, "a": 0.085}, "volume_above_measured_percent": 6.5, "vCPU_hours": 0.0089, "longest_run": "Our DFT code, revPBE relaxation (4 atoms, 128 k-points, 5 steps): 3 s on 4 vCPUs (Intel Xeon)"}, {"method": "RPBE", "program": "our DFT code", "values": {"volume": 17.31, "a": 4.106}, "minus_measured": {"volume": 1.17, "a": 0.094}, "volume_above_measured_percent": 7.2, "vCPU_hours": 0.0089, "longest_run": "Our DFT code, RPBE relaxation (4 atoms, 128 k-points, 5 steps): 3 s on 4 vCPUs (Intel Xeon)"}], "GGAs with dispersion forces": [{"method": "BEEF-vdW", "program": "VASP 6.6.1", "values": {"volume": 17.04, "a": 4.085}, "minus_measured": {"volume": 0.9, "a": 0.073}, "volume_above_measured_percent": 5.5}, {"method": "optB86b-vdW", "program": "VASP 6.6.1", "values": {"volume": 16.48, "a": 4.04}, "minus_measured": {"volume": 0.34, "a": 0.028}, "volume_above_measured_percent": 2.1}, {"method": "optB88-vdW", "program": "VASP 6.6.1", "values": {"volume": 16.51, "a": 4.042}, "minus_measured": {"volume": 0.37, "a": 0.03}, "volume_above_measured_percent": 2.3}, {"method": "PBE+D3", "program": "our DFT code", "values": {"volume": 16.59, "a": 4.049}, "minus_measured": {"volume": 0.45, "a": 0.037}, "volume_above_measured_percent": 2.8, "vCPU_hours": 0.01, "longest_run": "Our DFT code, PBE+D3 single point (4 atoms, 128 k-points, spin-polarised): 2 s on 4 vCPUs (Intel Xeon)"}, {"method": "rev-vdW-DF2", "program": "VASP 6.6.1", "values": {"volume": 16.53, "a": 4.043}, "minus_measured": {"volume": 0.39, "a": 0.031}, "volume_above_measured_percent": 2.4}, {"method": "revPBE+D3", "program": "our DFT code", "values": {"volume": 16.83, "a": 4.068}, "minus_measured": {"volume": 0.69, "a": 0.056}, "volume_above_measured_percent": 4.2, "vCPU_hours": 0.01, "longest_run": "Our DFT code, revPBE+D3 relaxation (4 atoms, 128 k-points, 5 steps): 3 s on 4 vCPUs (Intel Xeon)"}, {"method": "rVV10", "program": "VASP 6.6.1", "values": {"volume": 16.76, "a": 4.062}, "minus_measured": {"volume": 0.62, "a": 0.05}, "volume_above_measured_percent": 3.8}, {"method": "vdW-DF-cx", "program": "VASP 6.6.1", "values": {"volume": 16.44, "a": 4.036}, "minus_measured": {"volume": 0.3, "a": 0.024}, "volume_above_measured_percent": 1.8}, {"method": "vdW-DF2", "program": "VASP 6.6.1", "values": {"volume": 17.15, "a": 4.094}, "minus_measured": {"volume": 1.01, "a": 0.082}, "volume_above_measured_percent": 6.3}, {"method": "vdW-DF3-opt2", "program": "VASP 6.6.1", "values": {"volume": 16.43, "a": 4.036}, "minus_measured": {"volume": 0.29, "a": 0.024}, "volume_above_measured_percent": 1.8}], "meta-GGAs": [{"method": "LAK", "program": "VASP 6.6.1", "values": {"volume": 16.5, "a": 4.041}, "minus_measured": {"volume": 0.36, "a": 0.029}, "volume_above_measured_percent": 2.2}, {"method": "MS2", "program": "VASP 6.6.1", "values": {"volume": 16.41, "a": 4.034}, "minus_measured": {"volume": 0.27, "a": 0.022}, "volume_above_measured_percent": 1.6}, {"method": "revTPSS", "program": "VASP 6.6.1", "values": {"volume": 16.64, "a": 4.053}, "minus_measured": {"volume": 0.5, "a": 0.041}, "volume_above_measured_percent": 3.1}, {"method": "r²SCAN", "program": "our DFT code", "values": {"volume": 16.37, "a": 4.03}, "minus_measured": {"volume": 0.23, "a": 0.018}, "volume_above_measured_percent": 1.4, "vCPU_hours": 0.016, "longest_run": "Our DFT code, r²SCAN single point (4 atoms, 128 k-points, spin-polarised): 4 s on 4 vCPUs (Intel Xeon)"}, {"method": "r²SCAN", "program": "VASP 6.6.1", "values": {"volume": 16.34, "a": 4.028}, "minus_measured": {"volume": 0.2, "a": 0.016}, "volume_above_measured_percent": 1.2}, {"method": "r²SCAN+D3", "program": "our DFT code", "values": {"volume": 16.29, "a": 4.024}, "minus_measured": {"volume": 0.15, "a": 0.012}, "volume_above_measured_percent": 0.9, "vCPU_hours": 0.011, "longest_run": "Our DFT code, r²SCAN+D3 single point (4 atoms, 128 k-points, spin-polarised): 3 s on 4 vCPUs (Intel Xeon)"}, {"method": "r²SCAN+D4", "program": "our DFT code", "values": {"volume": 16.3, "a": 4.025}, "minus_measured": {"volume": 0.16, "a": 0.013}, "volume_above_measured_percent": 0.9, "vCPU_hours": 0.012, "longest_run": "Our DFT code, r²SCAN+D4 single point (4 atoms, 128 k-points, spin-polarised): 3 s on 4 vCPUs (Intel Xeon)"}, {"method": "r²SCAN+rVV10", "program": "our DFT code", "values": {"volume": 16.26, "a": 4.022}, "minus_measured": {"volume": 0.12, "a": 0.01}, "volume_above_measured_percent": 0.7, "vCPU_hours": 0.018, "longest_run": "Our DFT code, r²SCAN+rVV10 relaxation (4 atoms, 128 k-points, 4 steps): 6 s on 4 vCPUs (Intel Xeon)"}, {"method": "SCAN", "program": "VASP 6.6.1", "values": {"volume": 16.22, "a": 4.018}, "minus_measured": {"volume": 0.08, "a": 0.006}, "volume_above_measured_percent": 0.5}], "hybrid functionals": [{"method": "B3LYP", "program": "our DFT code", "values": {"volume": 16.66, "a": 4.054}, "minus_measured": {"volume": 0.52, "a": 0.042}, "volume_above_measured_percent": 3.2, "vCPU_hours": 0.09, "longest_run": "Our DFT code, B3LYP relaxation (4 atoms, 54 k-points, 4 steps): 11 s on 16 vCPUs (Intel Xeon)"}, {"method": "HSE06", "program": "our DFT code", "values": {"volume": 16.4, "a": 4.033}, "minus_measured": {"volume": 0.26, "a": 0.021}, "volume_above_measured_percent": 1.6, "vCPU_hours": 0.18, "longest_run": "Our DFT code, HSE06 relaxation (4 atoms, 54 k-points, 3 steps): 29 s on 16 vCPUs (AMD EPYC)"}, {"method": "HSE06+D3", "program": "our DFT code", "values": {"volume": 16.21, "a": 4.018}, "minus_measured": {"volume": 0.07, "a": 0.006}, "volume_above_measured_percent": 0.4, "vCPU_hours": 0.18, "longest_run": "Our DFT code, HSE06+D3 relaxation (4 atoms, 54 k-points, 4 steps): 24 s on 16 vCPUs (AMD EPYC)"}, {"method": "HSEsol", "program": "our DFT code", "values": {"volume": 16.04, "a": 4.003}, "minus_measured": {"volume": -0.1, "a": -0.009}, "volume_above_measured_percent": -0.7, "vCPU_hours": 0.081, "longest_run": "Our DFT code, HSEsol relaxation (4 atoms, 54 k-points, 4 steps): 8 s on 16 vCPUs (AMD EPYC)"}, {"method": "PBE0", "program": "our DFT code", "values": {"volume": 16.39, "a": 4.033}, "minus_measured": {"volume": 0.25, "a": 0.021}, "volume_above_measured_percent": 1.6, "vCPU_hours": 0.069, "longest_run": "Our DFT code, PBE0 single point with band energies (4 atoms, 5×5×5 k-mesh, bands at 1 k-point): 6 s on 16 vCPUs (Intel Xeon)"}, {"method": "r²SCAN0", "program": "our DFT code", "values": {"volume": 16.19, "a": 4.016}, "minus_measured": {"volume": 0.05, "a": 0.004}, "volume_above_measured_percent": 0.3, "vCPU_hours": 0.078, "longest_run": "Our DFT code, r²SCAN0 relaxation (4 atoms, 54 k-points, 4 steps): 9 s on 16 vCPUs (Intel Xeon)"}, {"method": "r²SCANh", "program": "our DFT code", "values": {"volume": 16.29, "a": 4.024}, "minus_measured": {"volume": 0.15, "a": 0.012}, "volume_above_measured_percent": 0.9, "vCPU_hours": 0.059, "longest_run": "Our DFT code, r²SCANh relaxation (4 atoms, 54 k-points, 4 steps): 5 s on 16 vCPUs (AMD EPYC)"}]}, "without_a_value": [{"methods": ["OFR2 in VASP"], "why": "Our set-up doesn't run it."}]}